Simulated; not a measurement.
{"formula": "YH2", "space_group": "Fm-3m", "property": "formation and cohesive energy", "units": {"formation energy": "eV per atom", "cohesive energy": "eV per atom"}, "notes": ["A measured enthalpy of formation is usually for about 298 K, and from the elements in their standard states. It includes zero-point motion and the heat that the compound and its elements take up from 0 K, which a calculated formation energy leaves out.", "The measured volume is a single paper's, mostly at room temperature, and other papers' can differ from it by 1 or 2%.", "The starting structure is a measured one from the Crystallography Open Database, with 3 atoms in the primitive cell.", "A method without structure_from relaxed the crystal itself. Its time sums all of its runs on this crystal, with any search of magnetic orders. A method with structure_from starts from that ground state, whose runs its time leaves out, and so does one with relaxed_again_from, which then relaxes the crystal by its own method. Runs on elements and free atoms, which many crystals share, are mostly left out too. Machines differ, so like runs' times can differ severalfold. K-points are counted before symmetry."], "measured": [{"quantity": "enthalpy of formation", "value": -0.777, "conditions": "taken here to be of the form with space group Fm-3m", "source": "quoted by Kalha et al., arXiv:2305.16053, 2023"}, {"quantity": "cohesive energy", "value": 3.74, "conditions": "as an enthalpy, which we made from the first enthalpy of formation above and the elements' measured enthalpies of atomisation at 298 K", "source": "for the elements, Li, A Compendium of Geochemistry, 2000, Table I-2, mostly from the NBS tables of 1982; Cox et al., CODATA Key Values for Thermodynamics, 1989", "remark": "Vibrations, and the free atoms' spin–orbit coupling, usually put such a value below the cohesive energy that is calculated without them, most of all with light or with heavy elements."}], "calculated": {"learned potentials": [{"method": "MACE-MPA-0 (a learned potential that was trained on PBE), at its own relaxed structure and not DFT's", "program": "UPET 0.3.1; MACE 0.3.16; ASE 3.30", "values": {"formation energy": -0.694}, "minus_measured": {"formation energy": 0.083}, "vCPU_hours": 0.36, "longest_run": "The learned potentials MACE-MPA-0, PET-MAD, PET-OMat and PET-OMATPES, relaxation in each (31 atoms): 44 s on 4 vCPUs (Intel Xeon)", "time_is_shared_with": ["PET-MAD", "PET-OMATPES", "PET-OMat"]}, {"method": "PET-MAD (a learned potential that was trained on r²SCAN), at its own relaxed structure and not DFT's", "program": "UPET 0.3.1; MACE 0.3.16; ASE 3.30", "values": {"formation energy": -0.825}, "minus_measured": {"formation energy": -0.048}, "vCPU_hours": 0.36, "longest_run": "The learned potentials MACE-MPA-0, PET-MAD, PET-OMat and PET-OMATPES, relaxation in each (31 atoms): 44 s on 4 vCPUs (Intel Xeon)", "time_is_shared_with": ["PET-OMATPES", "PET-OMat", "MACE-MPA-0"]}, {"method": "PET-OMat (a learned potential that was trained on PBE), at its own relaxed structure and not DFT's", "program": "UPET 0.3.1; MACE 0.3.16; ASE 3.30", "values": {"formation energy": -0.709}, "minus_measured": {"formation energy": 0.068}, "vCPU_hours": 0.36, "longest_run": "The learned potentials MACE-MPA-0, PET-MAD, PET-OMat and PET-OMATPES, relaxation in each (31 atoms): 44 s on 4 vCPUs (Intel Xeon)", "time_is_shared_with": ["PET-MAD", "PET-OMATPES", "MACE-MPA-0"]}, {"method": "PET-OMATPES (a learned potential that was trained on r²SCAN), at its own relaxed structure and not DFT's", "program": "UPET 0.3.1; MACE 0.3.16; ASE 3.30", "values": {"formation energy": -0.814}, "minus_measured": {"formation energy": -0.037}, "vCPU_hours": 0.36, "longest_run": "The learned potentials MACE-MPA-0, PET-MAD, PET-OMat and PET-OMATPES, relaxation in each (31 atoms): 44 s on 4 vCPUs (Intel Xeon)", "time_is_shared_with": ["PET-MAD", "PET-OMat", "MACE-MPA-0"]}], "the local density approximation": [{"method": "LDA", "program": "our DFT code", "notes": ["Its PAW files were made for PBE, and in tests two programs' LDA formation energies typically differed by 0.01 eV per atom, and by 0.02 in oxides."], "values": {"formation energy": -0.893}, "minus_measured": {"formation energy": -0.116}, "volume_above_measured_percent": -4.8, "vCPU_hours": 0.053, "longest_run": "Our DFT code, LDA relaxation (3 atoms, 18×18×18 k-mesh, 4 steps): 7 s on 4 vCPUs (Intel Xeon)"}], "GGAs": [{"method": "BLYP", "program": "our DFT code", "values": {"formation energy": -0.704}, "minus_measured": {"formation energy": 0.073}, "volume_above_measured_percent": 3.3, "vCPU_hours": 0.057, "longest_run": "Our DFT code, BLYP single point (3 atoms, 6×6×6 k-mesh, spin-polarised): 7 s on 4 vCPUs (Intel Xeon)"}, {"method": "PBE", "program": "VASP 6.6.1", "values": {"formation energy": -0.713}, "minus_measured": {"formation energy": 0.064}, "volume_above_measured_percent": 0.4}, {"method": "PBE", "program": "our DFT code", "values": {"formation energy": -0.712}, "minus_measured": {"formation energy": 0.065}, "volume_above_measured_percent": 0.4, "vCPU_hours": 0.056, "longest_run": "Our DFT code, PBE relaxation (3 atoms, 18×18×18 k-mesh, 5 steps): 8 s on 4 vCPUs (Intel Xeon)"}, {"method": "PBEsol", "program": "our DFT code", "values": {"formation energy": -0.791}, "minus_measured": {"formation energy": -0.014}, "volume_above_measured_percent": -2.7, "vCPU_hours": 0.054, "longest_run": "Our DFT code, PBEsol relaxation (3 atoms, 18×18×18 k-mesh, 5 steps): 7 s on 4 vCPUs (AMD EPYC)"}, {"method": "PBEsol", "program": "VASP 6.6.1", "values": {"formation energy": -0.793}, "minus_measured": {"formation energy": -0.016}, "volume_above_measured_percent": -2.6}, {"method": "revPBE", "program": "our DFT code", "values": {"formation energy": -0.631}, "minus_measured": {"formation energy": 0.146}, "volume_above_measured_percent": 2.1, "vCPU_hours": 0.058, "longest_run": "Our DFT code, revPBE relaxation (3 atoms, 18×18×18 k-mesh, 5 steps): 9 s on 4 vCPUs (AMD EPYC)"}, {"method": "RPBE", "program": "our DFT code", "values": {"formation energy": -0.622}, "minus_measured": {"formation energy": 0.155}, "volume_above_measured_percent": 2.8, "vCPU_hours": 0.06, "longest_run": "Our DFT code, RPBE single point (3 atoms, 6×6×6 k-mesh, spin-polarised): 7 s on 4 vCPUs (Intel Xeon)"}], "GGAs with dispersion forces": [{"method": "BEEF-vdW", "program": "VASP 6.6.1", "values": {"formation energy": -0.658}, "minus_measured": {"formation energy": 0.119}, "volume_above_measured_percent": 1.0}, {"method": "optB86b-vdW", "program": "VASP 6.6.1", "values": {"formation energy": -0.775}, "minus_measured": {"formation energy": 0.002}, "volume_above_measured_percent": -0.4}, {"method": "PBE+D3", "program": "our DFT code", "values": {"formation energy": -0.78}, "minus_measured": {"formation energy": -0.003}, "volume_above_measured_percent": -2.7, "vCPU_hours": 0.06, "longest_run": "Our DFT code, PBE+D3 relaxation (3 atoms, 18×18×18 k-mesh, 5 steps): 10 s on 4 vCPUs (Intel Xeon)"}, {"method": "rev-vdW-DF2", "program": "VASP 6.6.1", "values": {"formation energy": -0.766}, "minus_measured": {"formation energy": 0.011}, "volume_above_measured_percent": -0.1}, {"method": "revPBE+D3", "program": "our DFT code", "values": {"formation energy": -0.767}, "minus_measured": {"formation energy": 0.01}, "volume_above_measured_percent": -3.8, "vCPU_hours": 0.059, "longest_run": "Our DFT code, revPBE+D3 relaxation (3 atoms, 18×18×18 k-mesh, 5 steps): 8 s on 4 vCPUs (AMD EPYC)"}, {"method": "rVV10", "program": "VASP 6.6.1", "values": {"formation energy": -0.749}, "minus_measured": {"formation energy": 0.028}, "volume_above_measured_percent": 1.4}, {"method": "vdW-DF-cx", "program": "VASP 6.6.1", "values": {"formation energy": -0.769}, "minus_measured": {"formation energy": 0.008}, "volume_above_measured_percent": -2.2}, {"method": "vdW-DF2", "program": "VASP 6.6.1", "values": {"formation energy": -0.745}, "minus_measured": {"formation energy": 0.032}, "volume_above_measured_percent": 5.1}, {"method": "vdW-DF3-opt2", "program": "VASP 6.6.1", "values": {"formation energy": -0.788}, "minus_measured": {"formation energy": -0.011}, "volume_above_measured_percent": -1.1}, {"method": "BEEF-vdW, with its ensemble's spread", "program": "VASP 6.6.1", "relaxed_again_from": "r²SCAN", "uncertainty_of_the_calculation": {"formation energy": 0.12}, "values": {"formation energy": -0.658}, "minus_measured": {"formation energy": 0.119}}], "meta-GGAs": [{"method": "LAK", "program": "VASP 6.6.1", "notes": ["Its formation energy is from hcp Y (space group P6_3/mmc, ferromagnetic in LAK, unlike the real metal) and H₂ molecules."], "values": {"formation energy": -0.765}, "minus_measured": {"formation energy": 0.012}, "volume_above_measured_percent": 3.2}, {"method": "MS2", "program": "VASP 6.6.1", "values": {"formation energy": -0.837}, "minus_measured": {"formation energy": -0.06}, "volume_above_measured_percent": -0.6, "notes_on_the_results": {"notes": ["Its formation energy is from hcp Y (space group P6_3/mmc, ferromagnetic in MS2, unlike the real metal) and H₂ molecules."]}}, {"method": "revTPSS", "program": "VASP 6.6.1", "notes": ["In our tests this functional took one or more elements, which it isn't run on, to energies that seem too low by over 0.1 eV per atom. A compound could do the same."], "values": {"formation energy": -0.817}, "minus_measured": {"formation energy": -0.04}, "volume_above_measured_percent": -0.6}, {"method": "r²SCAN", "program": "our DFT code", "notes": ["Its formation energy is from hcp Y (space group P6_3/mmc, ferromagnetic in r²SCAN, unlike the real metal; the moments lower it by about 40 meV per atom) and H₂ molecules."], "values": {"formation energy": -0.799, "cohesive energy": 3.73}, "minus_measured": {"formation energy": -0.022, "cohesive energy": -0.01}, "volume_above_measured_percent": 0.1, "vCPU_hours": 0.12, "longest_run": "Our DFT code, r²SCAN relaxation (3 atoms, 18×18×18 k-mesh, spin-polarised, 4 steps): 13 s on 16 vCPUs (Intel Xeon)"}, {"method": "r²SCAN", "program": "VASP 6.6.1", "notes": ["Its formation energy is from hcp Y (space group P6_3/mmc, ferromagnetic in r²SCAN, unlike the real metal; the moments lower it by about 40 meV per atom) and H₂ molecules."], "values": {"formation energy": -0.801, "cohesive energy": 3.73}, "minus_measured": {"formation energy": -0.024, "cohesive energy": -0.01}, "volume_above_measured_percent": 0.1}, {"method": "r²SCAN", "program": "ABINIT 10.8.3", "notes": ["Its formation energy is from hcp Y (space group P6_3/mmc, ferromagnetic in r²SCAN, unlike the real metal; the moments lower it by about 40 meV per atom) and H₂ molecules."], "values": {"formation energy": -0.801}, "minus_measured": {"formation energy": -0.024}, "volume_above_measured_percent": 0.1}, {"method": "r²SCAN+D3", "program": "our DFT code", "notes": ["Its formation energy is from hcp Y (space group P6_3/mmc, ferromagnetic in r²SCAN+D3, unlike the real metal; the moments lower it by about 40 meV per atom) and H₂ molecules."], "values": {"formation energy": -0.833}, "minus_measured": {"formation energy": -0.056}, "volume_above_measured_percent": -1.3, "vCPU_hours": 0.074, "longest_run": "Our DFT code, r²SCAN+D3 relaxation (3 atoms, 18×18×18 k-mesh, 4 steps): 8 s on 4 vCPUs (Intel Xeon)"}, {"method": "r²SCAN+D4", "program": "our DFT code", "notes": ["Its formation energy is from hcp Y (space group P6_3/mmc, ferromagnetic in r²SCAN+D4, unlike the real metal; the moments lower it by about 40 meV per atom) and H₂ molecules."], "values": {"formation energy": -0.852}, "minus_measured": {"formation energy": -0.075}, "volume_above_measured_percent": -1.2, "vCPU_hours": 0.087, "longest_run": "Our DFT code, r²SCAN+D4 relaxation (3 atoms, 1,024 k-points, 5 steps): 9 s on 4 vCPUs (Intel Xeon)"}, {"method": "r²SCAN+rVV10", "program": "our DFT code", "notes": ["Its formation energy is from hcp Y (space group P6_3/mmc, ferromagnetic in r²SCAN+rVV10, unlike the real metal; the moments lower it by about 40 meV per atom) and H₂ molecules."], "values": {"formation energy": -0.824, "cohesive energy": 3.83}, "minus_measured": {"formation energy": -0.047, "cohesive energy": 0.09}, "volume_above_measured_percent": -0.6, "vCPU_hours": 0.092, "longest_run": "Our DFT code, r²SCAN+rVV10 relaxation (3 atoms, 1,024 k-points, 5 steps): 9 s on 4 vCPUs (Intel Xeon)"}, {"method": "SCAN", "program": "VASP 6.6.1", "notes": ["Its formation energy is from hcp Y (space group P6_3/mmc, ferromagnetic in SCAN, unlike the real metal) and H₂ molecules."], "values": {"formation energy": -0.814}, "minus_measured": {"formation energy": -0.037}, "volume_above_measured_percent": -0.2}], "hybrid functionals": [{"method": "B3LYP", "program": "our DFT code", "values": {"formation energy": -0.793}, "minus_measured": {"formation energy": -0.016}, "volume_above_measured_percent": 1.8, "vCPU_hours": 0.3, "longest_run": "Our DFT code, B3LYP relaxation (3 atoms, 9×9×9 k-mesh, 4 steps): 39 s on 16 vCPUs (AMD EPYC)", "notes_on_the_results": {"notes": ["Its formation energy is from hcp Y (space group P6_3/mmc, antiferromagnetic in the lowest state that our search found in B3LYP, unlike the real metal) and H₂ molecules."]}}, {"method": "HSE06", "program": "our DFT code", "notes": ["Its formation energy is from hcp Y (space group P6_3/mmc, ferromagnetic in the lowest state that our search found in HSE06, unlike the real metal; the moments lower it by about 50 meV per atom) and H₂ molecules."], "values": {"formation energy": -0.783}, "minus_measured": {"formation energy": -0.006}, "volume_above_measured_percent": -0.5, "vCPU_hours": 0.22, "longest_run": "Our DFT code, HSE06 relaxation (3 atoms, 9×9×9 k-mesh, 4 steps): 20 s on 16 vCPUs (AMD EPYC)"}, {"method": "HSE06", "program": "VASP 6.6.1", "notes": ["Its formation energy is from hcp Y (space group P6_3/mmc, ferromagnetic in the lowest state that our search found in HSE06, unlike the real metal; the moments lower it by about 50 meV per atom) and H₂ molecules."], "values": {"formation energy": -0.785}, "minus_measured": {"formation energy": -0.008}, "volume_above_measured_percent": -0.5}, {"method": "HSE06+D3", "program": "our DFT code", "values": {"formation energy": -0.86}, "minus_measured": {"formation energy": -0.083}, "volume_above_measured_percent": -4.5, "vCPU_hours": 0.21, "longest_run": "Our DFT code, HSE06+D3 relaxation (3 atoms, 9×9×9 k-mesh, 5 steps): 25 s on 16 vCPUs (AMD EPYC)", "notes_on_the_results": {"notes": ["Its formation energy is from hcp Y (space group P6_3/mmc, antiferromagnetic in the lowest state that our search found in HSE06+D3, unlike the real metal) and H₂ molecules."]}}, {"method": "HSEsol", "program": "our DFT code", "notes": ["Its formation energy is from hcp Y (space group P6_3/mmc, ferromagnetic in the lowest state that our search found in HSEsol, unlike the real metal) and H₂ molecules."], "values": {"formation energy": -0.852}, "minus_measured": {"formation energy": -0.075}, "volume_above_measured_percent": -2.6, "vCPU_hours": 0.25, "longest_run": "Our DFT code, HSEsol relaxation (3 atoms, 9×9×9 k-mesh, 5 steps): 27 s on 16 vCPUs (AMD EPYC)"}, {"method": "PBE0", "program": "our DFT code", "notes": ["Its formation energy is from hcp Y (space group P6_3/mmc, ferromagnetic in the lowest state that our search found in PBE0, unlike the real metal) and H₂ molecules."], "values": {"formation energy": -0.782}, "minus_measured": {"formation energy": -0.005}, "volume_above_measured_percent": -0.5, "vCPU_hours": 0.31, "longest_run": "Our DFT code, PBE0 relaxation (3 atoms, 9×9×9 k-mesh, 4 steps): 41 s on 16 vCPUs (AMD EPYC)"}, {"method": "r²SCAN0", "program": "our DFT code", "values": {"formation energy": -0.823}, "minus_measured": {"formation energy": -0.046}, "volume_above_measured_percent": -0.4, "vCPU_hours": 0.26, "longest_run": "Our DFT code, r²SCAN0 relaxation (3 atoms, 9×9×9 k-mesh, 4 steps): 29 s on 16 vCPUs (AMD EPYC)", "notes_on_the_results": {"notes": ["Its formation energy is from hcp Y (space group P6_3/mmc, antiferromagnetic in the lowest state that our search found in r²SCAN0, unlike the real metal) and H₂ molecules."]}}, {"method": "r²SCANh", "program": "our DFT code", "values": {"formation energy": -0.81}, "minus_measured": {"formation energy": -0.033}, "volume_above_measured_percent": -0.1, "vCPU_hours": 0.21, "longest_run": "Our DFT code, r²SCANh relaxation (3 atoms, 9×9×9 k-mesh, 4 steps): 20 s on 16 vCPUs (AMD EPYC)", "notes_on_the_results": {"notes": ["Its formation energy is from hcp Y (space group P6_3/mmc, ferromagnetic in the lowest state that our search found in r²SCANh, unlike the real metal; the moments lower it by about 75 meV per atom) and H₂ molecules."]}}], "the RPA": [{"method": "RPA", "program": "VASP 6.6.1", "structure_from": "r²SCAN", "uncertainty_of_the_calculation": {"formation energy": 0.03, "cohesive energy": 0.1}, "notes": ["The RPA's orbitals, r²SCAN's and not PBEsol's, were chosen here partly because they matched measured energies and volumes slightly better, in tests that may have included this crystal."], "values": {"formation energy": -0.76, "cohesive energy": 3.74}, "minus_measured": {"formation energy": 0.02, "cohesive energy": 0.0}}]}, "without_a_value": [{"methods": ["AM05 in VASP"], "why": "Our set-up doesn't run it."}, {"methods": ["optB88-vdW in VASP"], "why": "Our set-up doesn't run it."}, {"methods": ["r²SCAN-L in VASP"], "why": "Our set-up doesn't run it."}, {"methods": ["OFR2 in VASP"], "why": "Our set-up doesn't run it."}, {"methods": ["AFQMC on cohesion, on r²SCAN in our DFT code"], "why": "Our set-up doesn't run it: As it's set up here, AFQMC walks closed shells at one k-point, so it takes only an insulator without moments, and this crystal isn't one."}, {"methods": ["diffusion Monte Carlo on cohesion, on r²SCAN in our DFT code"], "why": "Our set-up doesn't run it: As it's set up here, diffusion Monte Carlo takes only an insulator without moments, and this crystal isn't one."}]}